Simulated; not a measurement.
{"formula": "LiNb3O8", "space_group": "P2_1/c", "property": "cell", "units": {"volume": "Å³ per atom", "a": "Å", "b": "Å", "c": "Å", "β": "degrees"}, "notes": ["The measured volume is a single paper's, mostly at room temperature, and other papers' can differ from it by 1 or 2%.", "A calculated cell leaves out zero-point and thermal expansion, unless its method names them.", "The starting structure is a measured one from the Crystallography Open Database, with 48 atoms in the primitive cell.", "The measured cell has been carried to the calculated one's setting, which needn't be its paper's.", "A method without structure_from relaxed the crystal itself. Its time sums all of its runs on this crystal, with any search of magnetic orders. A method with structure_from starts from that ground state, whose runs its time leaves out, and so does one with relaxed_again_from, which then relaxes the crystal by its own method. Runs on elements and free atoms, which many crystals share, are mostly left out too. Machines differ, so like runs' times can differ severalfold. K-points are counted before symmetry."], "measured": [{"quantity": "volume", "value": 11.39, "conditions": "at an unlisted temperature", "source": "Acta Chemica Scandinavica, 1971; COD 9015591"}, {"quantity": "a", "value": 7.457, "conditions": "at an unlisted temperature", "source": "Acta Chemica Scandinavica, 1971; COD 9015591"}, {"quantity": "b", "value": 5.033, "conditions": "at an unlisted temperature", "source": "Acta Chemica Scandinavica, 1971; COD 9015591"}, {"quantity": "c", "value": 15.262, "conditions": "at an unlisted temperature", "source": "Acta Chemica Scandinavica, 1971; COD 9015591"}, {"quantity": "β", "value": 107.34, "conditions": "at an unlisted temperature", "source": "Acta Chemica Scandinavica, 1971; COD 9015591"}], "calculated": {"the local density approximation": [{"method": "LDA", "program": "dft", "values": {"volume": 11.0, "a": 7.38, "b": 4.968, "c": 15.104, "β": 107.55}, "minus_measured": {"volume": -0.39, "a": -0.077, "b": -0.065, "c": -0.158, "β": 0.21}, "volume_above_measured_percent": -3.4, "vCPU_hours": 0.35, "longest_run": "LDA relaxation (48 atoms, 18 k-points, 9 steps): 20 s on 16 vCPUs (AMD EPYC)"}], "GGAs": [{"method": "BLYP", "program": "dft", "values": {"volume": 12.31, "a": 7.697, "b": 5.11, "c": 15.665, "β": 106.4}, "minus_measured": {"volume": 0.92, "a": 0.24, "b": 0.077, "c": 0.403, "β": -0.94}, "volume_above_measured_percent": 8.1, "vCPU_hours": 0.76, "longest_run": "BLYP single point with band energies (48 atoms, 18 k-points, bands at 39 k-points): 49 s on 16 vCPUs (Intel Xeon)"}, {"method": "PBE", "program": "dft", "values": {"volume": 11.85, "a": 7.584, "b": 5.065, "c": 15.488, "β": 106.97}, "minus_measured": {"volume": 0.46, "a": 0.127, "b": 0.032, "c": 0.226, "β": -0.37}, "volume_above_measured_percent": 4.1, "vCPU_hours": 0.56, "longest_run": "PBE single point with band energies (48 atoms, 18 k-points, bands at 52 k-points): 36 s on 16 vCPUs (Intel Xeon)"}, {"method": "PBEsol", "program": "dft", "values": {"volume": 11.39, "a": 7.47, "b": 5.016, "c": 15.286, "β": 107.39}, "minus_measured": {"volume": 0.0, "a": 0.013, "b": -0.017, "c": 0.024, "β": 0.05}, "volume_above_measured_percent": 0.0, "vCPU_hours": 0.56, "longest_run": "PBEsol single point with band energies (48 atoms, 18 k-points, bands at 56 k-points): 46 s on 16 vCPUs (AMD EPYC)"}, {"method": "revPBE", "program": "dft", "values": {"volume": 12.22, "a": 7.666, "b": 5.098, "c": 15.66, "β": 106.64}, "minus_measured": {"volume": 0.83, "a": 0.209, "b": 0.065, "c": 0.398, "β": -0.7}, "volume_above_measured_percent": 7.2, "vCPU_hours": 0.56, "longest_run": "revPBE single point (48 atoms, 72 k-points): 32 s on 16 vCPUs (Intel Xeon)"}, {"method": "RPBE", "program": "dft", "values": {"volume": 12.33, "a": 7.694, "b": 5.104, "c": 15.717, "β": 106.46}, "minus_measured": {"volume": 0.94, "a": 0.237, "b": 0.071, "c": 0.455, "β": -0.88}, "volume_above_measured_percent": 8.3, "vCPU_hours": 0.63, "longest_run": "RPBE single point with band energies (48 atoms, 18 k-points, bands at 41 k-points): 42 s on 16 vCPUs (AMD EPYC)"}], "GGAs with dispersion forces": [{"method": "PBE+D3", "program": "dft", "values": {"volume": 11.48, "a": 7.497, "b": 5.024, "c": 15.317, "β": 107.23}, "minus_measured": {"volume": 0.09, "a": 0.04, "b": -0.009, "c": 0.055, "β": -0.11}, "volume_above_measured_percent": 0.8, "vCPU_hours": 0.42, "longest_run": "PBE+D3 single point (48 atoms, 80 k-points): 28 s on 16 vCPUs (AMD EPYC)"}, {"method": "revPBE+D3", "program": "dft", "values": {"volume": 11.44, "a": 7.486, "b": 5.018, "c": 15.296, "β": 107.21}, "minus_measured": {"volume": 0.05, "a": 0.029, "b": -0.015, "c": 0.034, "β": -0.13}, "volume_above_measured_percent": 0.4, "vCPU_hours": 0.54, "longest_run": "revPBE+D3 single point with band energies (48 atoms, 18 k-points, bands at 34 k-points): 28 s on 16 vCPUs (Intel Xeon)"}], "meta-GGAs": [{"method": "r²SCAN", "program": "dft", "values": {"volume": 11.48, "a": 7.492, "b": 5.025, "c": 15.329, "β": 107.31}, "minus_measured": {"volume": 0.09, "a": 0.035, "b": -0.008, "c": 0.067, "β": -0.03}, "volume_above_measured_percent": 0.8, "vCPU_hours": 0.26, "H100_GPU_hours": 0.00088, "longest_run": "r²SCAN single point with band energies (48 atoms, 18 k-points, bands at 56 k-points): 45 s on 4 vCPUs (AMD EPYC 9R45)"}, {"method": "r²SCAN+D3", "program": "dft", "values": {"volume": 11.32, "a": 7.453, "b": 5.006, "c": 15.26, "β": 107.39}, "minus_measured": {"volume": -0.07, "a": -0.004, "b": -0.027, "c": -0.002, "β": 0.05}, "volume_above_measured_percent": -0.6, "vCPU_hours": 0.79, "longest_run": "r²SCAN+D3 single point (48 atoms, 80 k-points): 48 s on 16 vCPUs (Intel Xeon)"}, {"method": "r²SCAN+D4", "program": "dft", "values": {"volume": 11.37, "a": 7.468, "b": 5.011, "c": 15.287, "β": 107.37}, "minus_measured": {"volume": -0.02, "a": 0.011, "b": -0.022, "c": 0.025, "β": 0.03}, "volume_above_measured_percent": -0.2, "vCPU_hours": 0.51, "longest_run": "r²SCAN+D4 single point (48 atoms, 80 k-points): 35 s on 16 vCPUs (Intel Xeon)"}, {"method": "r²SCAN+rVV10", "program": "dft", "values": {"volume": 11.32, "a": 7.453, "b": 5.007, "c": 15.258, "β": 107.42}, "minus_measured": {"volume": -0.07, "a": -0.004, "b": -0.026, "c": -0.004, "β": 0.08}, "volume_above_measured_percent": -0.6, "vCPU_hours": 0.55, "longest_run": "r²SCAN+rVV10 single point (48 atoms, 80 k-points): 36 s on 16 vCPUs (Intel Xeon)"}], "hybrid functionals": [{"method": "B3LYP", "program": "dft", "values": {"volume": 11.83, "a": 7.58, "b": 5.06, "c": 15.467, "β": 106.76}, "minus_measured": {"volume": 0.44, "a": 0.123, "b": 0.027, "c": 0.205, "β": -0.58}, "volume_above_measured_percent": 3.9, "vCPU_hours": 1.1, "H100_GPU_hours": 0.00088, "longest_run": "B3LYP relaxation (48 atoms, 9 k-points, 9 steps): 1.9 min on 16 vCPUs (AMD EPYC)"}, {"method": "HSE06", "program": "dft", "values": {"volume": 11.44, "a": 7.485, "b": 5.016, "c": 15.319, "β": 107.23}, "minus_measured": {"volume": 0.05, "a": 0.028, "b": -0.017, "c": 0.057, "β": -0.11}, "volume_above_measured_percent": 0.5, "vCPU_hours": 1.7, "H100_GPU_hours": 0.00088, "longest_run": "HSE06 single point with band energies (48 atoms, 12 k-points, bands at 4 k-points): 2.4 min on 16 vCPUs (Intel Xeon)"}, {"method": "HSE06+D3", "program": "dft", "values": {"volume": 11.06, "a": 7.394, "b": 4.969, "c": 15.148, "β": 107.52}, "minus_measured": {"volume": -0.33, "a": -0.063, "b": -0.064, "c": -0.114, "β": 0.18}, "volume_above_measured_percent": -2.9, "vCPU_hours": 1.5, "longest_run": "HSE06+D3 relaxation (48 atoms, 9 k-points, 9 steps): 2.1 min on 16 vCPUs (AMD EPYC)"}, {"method": "HSEsol", "program": "dft", "values": {"volume": 11.14, "a": 7.41, "b": 4.983, "c": 15.183, "β": 107.48}, "minus_measured": {"volume": -0.25, "a": -0.047, "b": -0.05, "c": -0.079, "β": 0.14}, "volume_above_measured_percent": -2.2, "vCPU_hours": 3.9, "H100_GPU_hours": 0.00088, "longest_run": "HSEsol relaxation (48 atoms, 9 k-points, 7 steps): 7.3 min on 16 vCPUs (AMD EPYC)"}, {"method": "PBE0", "program": "dft", "values": {"volume": 11.43, "a": 7.482, "b": 5.016, "c": 15.314, "β": 107.24}, "minus_measured": {"volume": 0.04, "a": 0.025, "b": -0.017, "c": 0.052, "β": -0.1}, "volume_above_measured_percent": 0.4, "vCPU_hours": 1.6, "H100_GPU_hours": 0.00088, "longest_run": "PBE0 relaxation (48 atoms, 9 k-points, 10 steps): 2.6 min on 16 vCPUs (AMD EPYC)"}, {"method": "r²SCAN0", "program": "dft", "values": {"volume": 11.24, "a": 7.434, "b": 4.995, "c": 15.233, "β": 107.41}, "minus_measured": {"volume": -0.15, "a": -0.023, "b": -0.038, "c": -0.029, "β": 0.07}, "volume_above_measured_percent": -1.3, "vCPU_hours": 1.8, "H100_GPU_hours": 0.00088, "longest_run": "r²SCAN0 single point with band energies (48 atoms, 12 k-points, bands at 3 k-points): 3.0 min on 16 vCPUs (Intel Xeon)"}, {"method": "r²SCANh", "program": "dft", "values": {"volume": 11.38, "a": 7.468, "b": 5.012, "c": 15.288, "β": 107.32}, "minus_measured": {"volume": -0.01, "a": 0.011, "b": -0.021, "c": 0.026, "β": -0.02}, "volume_above_measured_percent": -0.1, "vCPU_hours": 1.2, "H100_GPU_hours": 0.0017, "longest_run": "r²SCANh relaxation (48 atoms, 9 k-points, 8 steps): 2.7 min on 16 vCPUs (Intel Xeon)"}]}}